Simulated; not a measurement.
{"formula": "NaI", "space_group": "Fm-3m", "property": "sound and Debye temperature", "units": {"Debye temperature": "K"}, "notes": ["The starting structure is a measured one from the Crystallography Open Database, with 2 atoms in the primitive cell.", "A method without structure_from relaxed the crystal itself. Its time sums all of its runs on this crystal, with any search of magnetic orders. A method with structure_from starts from that ground state, whose runs its time leaves out, and so does one with relaxed_again_from, which then relaxes the crystal by its own method. Runs on elements and free atoms, which many crystals share, are mostly left out too. Machines differ, so like runs' times can differ severalfold. K-points are counted before symmetry."], "measured": [{"quantity": "Debye temperature", "value": 163, "conditions": "from the heat capacity, on a single crystal", "source": "Claytor and Marshall, Physical Review, 1960"}], "calculated": {"the local density approximation": [{"method": "LDA, from the elastic constants", "program": "our DFT code", "structure_from": "LDA", "calculation": "Christoffel's equation for sound", "values": {"Debye temperature": 170}, "minus_measured": {"Debye temperature": 7}, "vCPU_hours": 0.0089, "longest_run": "Our DFT code, LDA relaxation in a fixed cell for the elastic constants (2 atoms, 7×7×7 k-mesh, 1 step): 4 s on 4 vCPUs (Intel Xeon)"}], "GGAs": [{"method": "AM05, from the elastic constants", "program": "VASP 6.6.1", "structure_from": "AM05", "calculation": "Christoffel's equation for sound", "values": {"Debye temperature": 151}, "minus_measured": {"Debye temperature": -12}}, {"method": "BLYP, from the elastic constants", "program": "our DFT code", "structure_from": "BLYP", "calculation": "Christoffel's equation for sound", "values": {"Debye temperature": 146}, "minus_measured": {"Debye temperature": -17}, "vCPU_hours": 0.0044, "longest_run": "Our DFT code, BLYP relaxation in a fixed cell for the elastic constants (2 atoms, 6×6×6 k-mesh, 1 step): 2 s on 4 vCPUs (Intel Xeon)"}, {"method": "PBE, from the elastic constants", "program": "our DFT code", "structure_from": "PBE", "calculation": "Christoffel's equation for sound", "values": {"Debye temperature": 155}, "minus_measured": {"Debye temperature": -8}, "vCPU_hours": 0.0033, "longest_run": "Our DFT code, PBE relaxation in a fixed cell for the elastic constants (2 atoms, 7×7×7 k-mesh, 1 step): 2 s on 4 vCPUs (Intel Xeon)"}, {"method": "PBEsol, from the elastic constants", "program": "our DFT code", "structure_from": "PBEsol", "calculation": "Christoffel's equation for sound", "values": {"Debye temperature": 159}, "minus_measured": {"Debye temperature": -4}, "vCPU_hours": 0.0067, "longest_run": "Our DFT code, PBEsol relaxation in a fixed cell for the elastic constants (2 atoms, 7×7×7 k-mesh, 1 step): 4 s on 4 vCPUs (Intel Xeon)"}, {"method": "revPBE, from the elastic constants", "program": "our DFT code", "structure_from": "revPBE", "calculation": "Christoffel's equation for sound", "values": {"Debye temperature": 145}, "minus_measured": {"Debye temperature": -18}, "vCPU_hours": 0.0044, "longest_run": "Our DFT code, revPBE relaxation in a fixed cell for the elastic constants (2 atoms, 6×6×6 k-mesh, 1 step): 2 s on 4 vCPUs (Intel Xeon)"}, {"method": "RPBE, from the elastic constants", "program": "our DFT code", "structure_from": "RPBE", "calculation": "Christoffel's equation for sound", "values": {"Debye temperature": 144}, "minus_measured": {"Debye temperature": -19}, "vCPU_hours": 0.0044, "longest_run": "Our DFT code, RPBE relaxation in a fixed cell for the elastic constants (2 atoms, 6×6×6 k-mesh, 1 step): 2 s on 4 vCPUs (Intel Xeon)"}], "GGAs with dispersion forces": [{"method": "BEEF-vdW, from the elastic constants", "program": "VASP 6.6.1", "structure_from": "BEEF-vdW", "calculation": "Christoffel's equation for sound", "values": {"Debye temperature": 165}, "minus_measured": {"Debye temperature": 2}}, {"method": "optB86b-vdW, from the elastic constants", "program": "VASP 6.6.1", "structure_from": "optB86b-vdW", "calculation": "Christoffel's equation for sound", "values": {"Debye temperature": 166}, "minus_measured": {"Debye temperature": 3}}, {"method": "optB88-vdW, from the elastic constants", "program": "VASP 6.6.1", "structure_from": "optB88-vdW", "calculation": "Christoffel's equation for sound", "values": {"Debye temperature": 167}, "minus_measured": {"Debye temperature": 4}}, {"method": "PBE+D3, from the elastic constants", "program": "our DFT code", "structure_from": "PBE+D3", "calculation": "Christoffel's equation for sound", "values": {"Debye temperature": 169}, "minus_measured": {"Debye temperature": 6}, "vCPU_hours": 0.0044, "longest_run": "Our DFT code, PBE+D3 relaxation in a fixed cell for the elastic constants (2 atoms, 7×7×7 k-mesh, 1 step): 2 s on 4 vCPUs (Intel Xeon)"}, {"method": "rev-vdW-DF2, from the elastic constants", "program": "VASP 6.6.1", "structure_from": "rev-vdW-DF2", "calculation": "Christoffel's equation for sound", "values": {"Debye temperature": 165}, "minus_measured": {"Debye temperature": 2}}, {"method": "revPBE+D3, from the elastic constants", "program": "our DFT code", "structure_from": "revPBE+D3", "calculation": "Christoffel's equation for sound", "values": {"Debye temperature": 173}, "minus_measured": {"Debye temperature": 10}, "vCPU_hours": 0.0044, "longest_run": "Our DFT code, revPBE+D3 relaxation in a fixed cell for the elastic constants (2 atoms, 7×7×7 k-mesh, 1 step): 2 s on 4 vCPUs (Intel Xeon)"}, {"method": "rVV10, from the elastic constants", "program": "VASP 6.6.1", "structure_from": "rVV10", "calculation": "Christoffel's equation for sound", "values": {"Debye temperature": 165}, "minus_measured": {"Debye temperature": 2}}, {"method": "vdW-DF-cx, from the elastic constants", "program": "VASP 6.6.1", "structure_from": "vdW-DF-cx", "calculation": "Christoffel's equation for sound", "values": {"Debye temperature": 162}, "minus_measured": {"Debye temperature": -1}}, {"method": "vdW-DF2, from the elastic constants", "program": "VASP 6.6.1", "structure_from": "vdW-DF2", "calculation": "Christoffel's equation for sound", "values": {"Debye temperature": 162}, "minus_measured": {"Debye temperature": -1}}, {"method": "vdW-DF3-opt2, from the elastic constants", "program": "VASP 6.6.1", "structure_from": "vdW-DF3-opt2", "calculation": "Christoffel's equation for sound", "values": {"Debye temperature": 167}, "minus_measured": {"Debye temperature": 4}}], "meta-GGAs": [{"method": "LAK, from the elastic constants", "program": "VASP 6.6.1", "structure_from": "LAK", "calculation": "Christoffel's equation for sound", "values": {"Debye temperature": 177}, "minus_measured": {"Debye temperature": 14}}, {"method": "MS2, from the elastic constants", "program": "VASP 6.6.1", "structure_from": "MS2", "calculation": "Christoffel's equation for sound", "values": {"Debye temperature": 166}, "minus_measured": {"Debye temperature": 3}}, {"method": "OFR2, from the elastic constants", "program": "VASP 6.6.1", "structure_from": "OFR2", "calculation": "Christoffel's equation for sound", "values": {"Debye temperature": 166}, "minus_measured": {"Debye temperature": 3}}, {"method": "revTPSS, from the elastic constants", "program": "VASP 6.6.1", "structure_from": "revTPSS", "calculation": "Christoffel's equation for sound", "values": {"Debye temperature": 160}, "minus_measured": {"Debye temperature": -3}}, {"method": "r²SCAN+D3, from the elastic constants", "program": "our DFT code", "structure_from": "r²SCAN+D3", "calculation": "Christoffel's equation for sound", "values": {"Debye temperature": 175}, "minus_measured": {"Debye temperature": 12}, "vCPU_hours": 0.0067, "longest_run": "Our DFT code, r²SCAN+D3 relaxation in a fixed cell for the elastic constants (2 atoms, 7×7×7 k-mesh, 1 step): 3 s on 4 vCPUs (Intel Xeon)"}, {"method": "r²SCAN+D4, from the elastic constants", "program": "our DFT code", "structure_from": "r²SCAN+D4", "calculation": "Christoffel's equation for sound", "values": {"Debye temperature": 171}, "minus_measured": {"Debye temperature": 8}, "vCPU_hours": 0.011, "longest_run": "Our DFT code, r²SCAN+D4 relaxation in a fixed cell for the elastic constants (2 atoms, 7×7×7 k-mesh, 1 step): 4 s on 4 vCPUs (Intel Xeon)"}, {"method": "r²SCAN+rVV10, from the elastic constants", "program": "our DFT code", "structure_from": "r²SCAN+rVV10", "calculation": "Christoffel's equation for sound", "values": {"Debye temperature": 174}, "minus_measured": {"Debye temperature": 11}, "vCPU_hours": 0.012, "longest_run": "Our DFT code, r²SCAN+rVV10 relaxation in a fixed cell for the elastic constants (2 atoms, 7×7×7 k-mesh, 1 step): 6 s on 4 vCPUs (Intel Xeon)"}, {"method": "r²SCAN, from the elastic constants", "program": "our DFT code", "structure_from": "r²SCAN", "calculation": "Christoffel's equation for sound", "values": {"Debye temperature": 168}, "minus_measured": {"Debye temperature": 5}, "vCPU_hours": 0.016, "longest_run": "Our DFT code, r²SCAN relaxation in a fixed cell for the elastic constants (2 atoms, 7×7×7 k-mesh, 1 step): 9 s on 4 vCPUs (Intel Xeon)"}, {"method": "r²SCAN, from the elastic constants", "program": "VASP 6.6.1", "structure_from": "r²SCAN", "calculation": "Christoffel's equation for sound", "values": {"Debye temperature": 169}, "minus_measured": {"Debye temperature": 6}}, {"method": "SCAN, from the elastic constants", "program": "VASP 6.6.1", "structure_from": "SCAN", "calculation": "Christoffel's equation for sound", "values": {"Debye temperature": 166}, "minus_measured": {"Debye temperature": 3}}], "hybrid functionals": [{"method": "B3LYP, from the polycrystal's moduli", "program": "our DFT code", "structure_from": "B3LYP", "calculation": "small strains in a hybrid", "notes": ["Our DFT code strained the relaxed crystal in B3LYP. Its stresses are corrected for a coarse k-mesh by runs of r²SCAN."], "values": {"Debye temperature": 154}, "minus_measured": {"Debye temperature": -9}, "vCPU_hours": 0.076, "longest_run": "Our DFT code, r²SCAN relaxation in a fixed cell for the elastic constants (2 atoms, 7×7×7 k-mesh, 1 step): 7 s on 4 vCPUs (AMD EPYC)"}, {"method": "HSE06+D3, from the polycrystal's moduli", "program": "our DFT code", "structure_from": "HSE06+D3", "calculation": "small strains in HSE06", "notes": ["Our DFT code strained the relaxed crystal in HSE06+D3. Its stresses are corrected for a coarse k-mesh by runs of r²SCAN+rVV10."], "values": {"Debye temperature": 182}, "minus_measured": {"Debye temperature": 19}, "vCPU_hours": 0.11, "longest_run": "Our DFT code, r²SCAN+rVV10 relaxation in a fixed cell for the elastic constants (2 atoms, 7×7×7 k-mesh, 1 step): 14 s on 4 vCPUs (Intel Xeon)"}, {"method": "HSE06, from the polycrystal's moduli", "program": "our DFT code", "structure_from": "HSE06", "calculation": "small strains in HSE06", "notes": ["Our DFT code strained the relaxed crystal in HSE06. Its stresses are corrected for a coarse k-mesh by runs of r²SCAN."], "values": {"Debye temperature": 160}, "minus_measured": {"Debye temperature": -3}, "vCPU_hours": 0.073, "longest_run": "Our DFT code, r²SCAN relaxation in a fixed cell for the elastic constants (2 atoms, 7×7×7 k-mesh, 1 step): 10 s on 4 vCPUs (Intel Xeon)"}, {"method": "HSEsol, from the polycrystal's moduli", "program": "our DFT code", "structure_from": "HSEsol", "calculation": "small strains in a hybrid", "notes": ["Our DFT code strained the relaxed crystal in HSEsol. Its stresses are corrected for a coarse k-mesh by runs of r²SCAN."], "values": {"Debye temperature": 164}, "minus_measured": {"Debye temperature": 1}, "vCPU_hours": 0.07, "longest_run": "Our DFT code, HSEsol relaxation in a fixed cell for the elastic constants (2 atoms, 4×4×4 k-mesh, 1 step): 6 s on 16 vCPUs (AMD EPYC)"}, {"method": "PBE0, from the polycrystal's moduli", "program": "our DFT code", "structure_from": "PBE0", "calculation": "small strains in a hybrid", "notes": ["Our DFT code strained the relaxed crystal in PBE0. Its stresses are corrected for a coarse k-mesh by runs of r²SCAN."], "values": {"Debye temperature": 160}, "minus_measured": {"Debye temperature": -3}, "vCPU_hours": 0.073, "longest_run": "Our DFT code, PBE0 relaxation in a fixed cell for the elastic constants (2 atoms, 4×4×4 k-mesh, 1 step): 6 s on 16 vCPUs (AMD EPYC)"}, {"method": "r²SCAN0, from the polycrystal's moduli", "program": "our DFT code", "structure_from": "r²SCAN0", "calculation": "small strains in a hybrid", "notes": ["Our DFT code strained the relaxed crystal in r²SCAN0. Its stresses are corrected for a coarse k-mesh by runs of r²SCAN."], "values": {"Debye temperature": 169}, "minus_measured": {"Debye temperature": 6}, "vCPU_hours": 0.12, "longest_run": "Our DFT code, r²SCAN0 relaxation in a fixed cell for the elastic constants (2 atoms, 4×4×4 k-mesh, 1 step): 13 s on 16 vCPUs (AMD EPYC)"}, {"method": "r²SCANh, from the polycrystal's moduli", "program": "our DFT code", "structure_from": "r²SCANh", "calculation": "small strains in a hybrid", "notes": ["Our DFT code strained the relaxed crystal in r²SCANh. Its stresses are corrected for a coarse k-mesh by runs of r²SCAN."], "values": {"Debye temperature": 169}, "minus_measured": {"Debye temperature": 6}, "vCPU_hours": 0.12, "longest_run": "Our DFT code, r²SCANh relaxation in a fixed cell for the elastic constants (2 atoms, 4×4×4 k-mesh, 1 step): 11 s on 16 vCPUs (AMD EPYC)"}]}, "notes_on_the_results": {"notes_on_several_methods": [{"methods": ["LAK, from the elastic constants", "MS2, from the elastic constants", "OFR2, from the elastic constants", "revTPSS, from the elastic constants", "r²SCAN, from the elastic constants in VASP 6.6.1, on the structure from r²SCAN", "SCAN, from the elastic constants"]}]}}